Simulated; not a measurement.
{"formula": "Na3AlF6", "space_group": "P2_1/c", "property": "formation and cohesive energy", "units": {"formation energy": "eV per atom", "cohesive energy": "eV per atom"}, "notes": ["A measured enthalpy of formation is usually for about 298 K, and from the elements in their standard states. It includes zero-point motion and the heat that the compound and its elements take up from 0 K, which a calculated formation energy leaves out.", "The measured volume is a single paper's, mostly at room temperature, and other papers' can differ from it by 1 or 2%.", "The starting structure is a measured one from the Crystallography Open Database, with 20 atoms in the primitive cell.", "A method without structure_from relaxed the crystal itself. Its time sums all of its runs on this crystal, with any search of magnetic orders. A method with structure_from starts from that ground state, whose runs its time leaves out, and so does one with relaxed_again_from, which then relaxes the crystal by its own method. Runs on elements and free atoms, which many crystals share, are mostly left out too. Machines differ, so like runs' times can differ severalfold. K-points are counted before symmetry."], "measured": [{"quantity": "enthalpy of formation", "value": -3.433, "conditions": "at room temperature, taken here to be of the form with space group P2_1/c", "source": "quoted by Friedrich et al., arXiv:1811.08952, 2018"}, {"quantity": "cohesive energy", "value": 4.6, "conditions": "as an enthalpy, which we made from the first enthalpy of formation above and the elements' measured enthalpies of atomisation at 298 K", "source": "for the elements, Cox et al., CODATA Key Values for Thermodynamics, 1989", "remark": "Vibrations, and the free atoms' spin–orbit coupling, usually put such a value below the cohesive energy that is calculated without them, most of all with light or with heavy elements."}], "calculated": {"learned potentials": [{"method": "MACE-MPA-0 (a learned potential that was trained on PBE), at its own relaxed structure and not DFT's", "program": "UPET 0.3.1; MACE 0.3.16; ASE 3.30", "values": {"formation energy": -3.124}, "minus_measured": {"formation energy": 0.309}, "vCPU_hours": 0.4, "longest_run": "The learned potentials MACE-MPA-0, PET-MAD, PET-OMat and PET-OMATPES, relaxation in each (44 atoms): 58 s on 4 vCPUs (AMD EPYC)", "time_is_shared_with": ["PET-MAD", "PET-OMATPES", "PET-OMat"]}, {"method": "PET-MAD (a learned potential that was trained on r²SCAN), at its own relaxed structure and not DFT's", "program": "UPET 0.3.1; MACE 0.3.16; ASE 3.30", "values": {"formation energy": -3.419}, "minus_measured": {"formation energy": 0.014}, "vCPU_hours": 0.4, "longest_run": "The learned potentials MACE-MPA-0, PET-MAD, PET-OMat and PET-OMATPES, relaxation in each (44 atoms): 58 s on 4 vCPUs (AMD EPYC)", "time_is_shared_with": ["PET-OMATPES", "PET-OMat", "MACE-MPA-0"]}, {"method": "PET-OMat (a learned potential that was trained on PBE), at its own relaxed structure and not DFT's", "program": "UPET 0.3.1; MACE 0.3.16; ASE 3.30", "values": {"formation energy": -3.128}, "minus_measured": {"formation energy": 0.305}, "vCPU_hours": 0.4, "longest_run": "The learned potentials MACE-MPA-0, PET-MAD, PET-OMat and PET-OMATPES, relaxation in each (44 atoms): 58 s on 4 vCPUs (AMD EPYC)", "time_is_shared_with": ["PET-MAD", "PET-OMATPES", "MACE-MPA-0"]}, {"method": "PET-OMATPES (a learned potential that was trained on r²SCAN), at its own relaxed structure and not DFT's", "program": "UPET 0.3.1; MACE 0.3.16; ASE 3.30", "values": {"formation energy": -3.422}, "minus_measured": {"formation energy": 0.011}, "vCPU_hours": 0.4, "longest_run": "The learned potentials MACE-MPA-0, PET-MAD, PET-OMat and PET-OMATPES, relaxation in each (44 atoms): 58 s on 4 vCPUs (AMD EPYC)", "time_is_shared_with": ["PET-MAD", "PET-OMat", "MACE-MPA-0"]}], "the local density approximation": [{"method": "LDA", "program": "our DFT code", "notes": ["Its PAW files were made for PBE, and in tests two programs' LDA formation energies typically differed by 0.01 eV per atom, and by 0.02 in oxides."], "values": {"formation energy": -3.35}, "minus_measured": {"formation energy": 0.083}, "volume_above_measured_percent": -6.8, "vCPU_hours": 0.12, "longest_run": "Our DFT code, LDA single point (20 atoms, 48 k-points, spin-polarised): 33 s on 4 vCPUs (Intel Xeon)"}], "GGAs": [{"method": "BLYP", "program": "our DFT code", "values": {"formation energy": -3.271}, "minus_measured": {"formation energy": 0.162}, "volume_above_measured_percent": 6.2, "vCPU_hours": 0.086, "longest_run": "Our DFT code, BLYP relaxation (20 atoms, 36 k-points, 8 steps): 30 s on 4 vCPUs (AMD EPYC)"}, {"method": "PBE", "program": "VASP 6.6.1", "values": {"formation energy": -3.122}, "minus_measured": {"formation energy": 0.311}, "volume_above_measured_percent": 5.1}, {"method": "PBE", "program": "our DFT code", "values": {"formation energy": -3.119}, "minus_measured": {"formation energy": 0.314}, "volume_above_measured_percent": 4.9, "vCPU_hours": 0.069, "longest_run": "Our DFT code, PBE relaxation (20 atoms, 36 k-points, 6 steps): 20 s on 4 vCPUs (AMD EPYC)"}, {"method": "PBEsol", "program": "our DFT code", "values": {"formation energy": -3.133}, "minus_measured": {"formation energy": 0.3}, "volume_above_measured_percent": 0.4, "vCPU_hours": 0.054, "longest_run": "Our DFT code, PBEsol relaxation (20 atoms, 36 k-points, 4 steps): 11 s on 4 vCPUs (AMD EPYC)"}, {"method": "PBEsol", "program": "VASP 6.6.1", "values": {"formation energy": -3.135}, "minus_measured": {"formation energy": 0.298}, "volume_above_measured_percent": 1.1}, {"method": "revPBE", "program": "our DFT code", "values": {"formation energy": -3.019}, "minus_measured": {"formation energy": 0.414}, "volume_above_measured_percent": 11.0, "vCPU_hours": 0.13, "longest_run": "Our DFT code, revPBE single point (20 atoms, 150 k-points): 23 s on 4 vCPUs (Intel Xeon)"}, {"method": "RPBE", "program": "our DFT code", "values": {"formation energy": -3.026}, "minus_measured": {"formation energy": 0.407}, "volume_above_measured_percent": 11.9, "vCPU_hours": 0.13, "longest_run": "Our DFT code, RPBE relaxation (20 atoms, 36 k-points, 8 steps): 29 s on 4 vCPUs (AMD EPYC)"}], "GGAs with dispersion forces": [{"method": "BEEF-vdW", "program": "VASP 6.6.1", "values": {"formation energy": -3.262}, "minus_measured": {"formation energy": 0.171}, "volume_above_measured_percent": 6.1}, {"method": "optB86b-vdW", "program": "VASP 6.6.1", "values": {"formation energy": -3.272}, "minus_measured": {"formation energy": 0.161}, "volume_above_measured_percent": 0.9}, {"method": "optB88-vdW", "program": "VASP 6.6.1", "values": {"formation energy": -3.356}, "minus_measured": {"formation energy": 0.077}, "volume_above_measured_percent": 0.4}, {"method": "PBE+D3", "program": "our DFT code", "values": {"formation energy": -3.174}, "minus_measured": {"formation energy": 0.259}, "volume_above_measured_percent": 1.1, "vCPU_hours": 0.096, "longest_run": "Our DFT code, PBE+D3 single point with band energies (20 atoms, 36 k-points, bands at 27 k-points): 17 s on 4 vCPUs (Intel Xeon)"}, {"method": "rev-vdW-DF2", "program": "VASP 6.6.1", "values": {"formation energy": -3.253}, "minus_measured": {"formation energy": 0.18}, "volume_above_measured_percent": 1.3}, {"method": "revPBE+D3", "program": "our DFT code", "values": {"formation energy": -3.121}, "minus_measured": {"formation energy": 0.312}, "volume_above_measured_percent": 3.4, "vCPU_hours": 0.12, "longest_run": "Our DFT code, revPBE+D3 relaxation (20 atoms, 36 k-points, 6 steps): 22 s on 4 vCPUs (AMD EPYC)"}, {"method": "rVV10", "program": "VASP 6.6.1", "values": {"formation energy": -3.28}, "minus_measured": {"formation energy": 0.153}, "volume_above_measured_percent": 1.0}, {"method": "vdW-DF-cx", "program": "VASP 6.6.1", "values": {"formation energy": -3.207}, "minus_measured": {"formation energy": 0.226}, "volume_above_measured_percent": 3.1}, {"method": "vdW-DF2", "program": "VASP 6.6.1", "values": {"formation energy": -3.437}, "minus_measured": {"formation energy": -0.004}, "volume_above_measured_percent": 3.7}, {"method": "vdW-DF3-opt2", "program": "VASP 6.6.1", "values": {"formation energy": -3.278}, "minus_measured": {"formation energy": 0.155}, "volume_above_measured_percent": 0.1}, {"method": "BEEF-vdW, with its ensemble's spread", "program": "VASP 6.6.1", "relaxed_again_from": "r²SCAN", "uncertainty_of_the_calculation": {"formation energy": 0.25}, "values": {"formation energy": -3.262}, "minus_measured": {"formation energy": 0.171}}], "meta-GGAs": [{"method": "LAK", "program": "VASP 6.6.1", "values": {"formation energy": -3.492}, "minus_measured": {"formation energy": -0.059}, "volume_above_measured_percent": -4.1}, {"method": "MS2", "program": "VASP 6.6.1", "values": {"formation energy": -3.13}, "minus_measured": {"formation energy": 0.303}, "volume_above_measured_percent": -1.3}, {"method": "OFR2", "program": "VASP 6.6.1", "notes": ["In our tests this functional took one or more elements, which it isn't run on, to energies that seem too low by over 0.1 eV per atom. A compound could do the same."], "values": {"formation energy": -3.102}, "minus_measured": {"formation energy": 0.331}, "volume_above_measured_percent": -1.9}, {"method": "revTPSS", "program": "VASP 6.6.1", "notes": ["In our tests this functional took one or more elements, which it isn't run on, to energies that seem too low by over 0.1 eV per atom. A compound could do the same."], "values": {"formation energy": -3.104}, "minus_measured": {"formation energy": 0.329}, "volume_above_measured_percent": 2.6}, {"method": "r²SCAN", "program": "our DFT code", "values": {"formation energy": -3.403, "cohesive energy": 4.61}, "minus_measured": {"formation energy": 0.03, "cohesive energy": 0.01}, "volume_above_measured_percent": -1.8, "vCPU_hours": 0.18, "longest_run": "Our DFT code, r²SCAN single point (20 atoms, 36 k-points, spin-polarised): 21 s on 4 vCPUs (AMD EPYC)"}, {"method": "r²SCAN", "program": "VASP 6.6.1", "values": {"formation energy": -3.425, "cohesive energy": 4.61}, "minus_measured": {"formation energy": 0.008, "cohesive energy": 0.01}, "volume_above_measured_percent": -2.5}, {"method": "r²SCAN", "program": "ABINIT 10.8.3", "notes": ["With this program's PAW files, the formation energies of some oxides, nitrides and fluorides lay 0.04 to 0.07 eV per atom from another program's in tests."], "values": {"formation energy": -3.389}, "minus_measured": {"formation energy": 0.044}, "volume_above_measured_percent": -0.9}, {"method": "r²SCAN+D3", "program": "our DFT code", "values": {"formation energy": -3.434}, "minus_measured": {"formation energy": -0.001}, "volume_above_measured_percent": -3.5, "vCPU_hours": 0.15, "longest_run": "Our DFT code, r²SCAN+D3 single point (20 atoms, 36 k-points, spin-polarised): 20 s on 4 vCPUs (AMD EPYC)"}, {"method": "r²SCAN+D4", "program": "our DFT code", "values": {"formation energy": -3.421}, "minus_measured": {"formation energy": 0.012}, "volume_above_measured_percent": -2.6, "vCPU_hours": 0.12, "longest_run": "Our DFT code, r²SCAN+D4 single point (20 atoms, 36 k-points, spin-polarised): 18 s on 4 vCPUs (AMD EPYC)"}, {"method": "r²SCAN+rVV10", "program": "our DFT code", "values": {"formation energy": -3.435, "cohesive energy": 4.68}, "minus_measured": {"formation energy": -0.002, "cohesive energy": 0.08}, "volume_above_measured_percent": -3.4, "vCPU_hours": 0.18, "longest_run": "Our DFT code, r²SCAN+rVV10 single point (20 atoms, 36 k-points, spin-polarised): 30 s on 4 vCPUs (AMD EPYC)"}, {"method": "r²SCAN-L", "program": "VASP 6.6.1", "notes": ["In our tests this functional took one or more elements, which it isn't run on, to energies that seem too low by over 0.1 eV per atom. A compound could do the same."], "values": {"formation energy": -3.26}, "minus_measured": {"formation energy": 0.173}, "volume_above_measured_percent": -1.9}, {"method": "SCAN", "program": "VASP 6.6.1", "values": {"formation energy": -3.437}, "minus_measured": {"formation energy": -0.004}, "volume_above_measured_percent": -3.8}], "hybrid functionals": [{"method": "B3LYP", "program": "our DFT code", "values": {"formation energy": -3.43}, "minus_measured": {"formation energy": 0.003}, "volume_above_measured_percent": 1.8, "vCPU_hours": 0.75, "longest_run": "Our DFT code, B3LYP relaxation (20 atoms, 18 k-points, 5 steps): 1.9 min on 16 vCPUs (AMD EPYC)"}, {"method": "HSE06", "program": "our DFT code", "values": {"formation energy": -3.269}, "minus_measured": {"formation energy": 0.164}, "volume_above_measured_percent": 0.8, "vCPU_hours": 0.79, "longest_run": "Our DFT code, HSE06 relaxation (20 atoms, 18 k-points, 6 steps): 1.7 min on 16 vCPUs (AMD EPYC)"}, {"method": "HSE06", "program": "VASP 6.6.1", "values": {"formation energy": -3.261}, "minus_measured": {"formation energy": 0.172}, "volume_above_measured_percent": 1.1}, {"method": "HSE06+D3", "program": "our DFT code", "values": {"formation energy": -3.328}, "minus_measured": {"formation energy": 0.105}, "volume_above_measured_percent": -3.5, "vCPU_hours": 0.89, "longest_run": "Our DFT code, HSE06+D3 relaxation (20 atoms, 18 k-points, 4 steps): 2.2 min on 16 vCPUs (Intel Xeon)"}, {"method": "HSEsol", "program": "our DFT code", "values": {"formation energy": -3.295}, "minus_measured": {"formation energy": 0.138}, "volume_above_measured_percent": -2.4, "vCPU_hours": 0.73, "longest_run": "Our DFT code, HSEsol relaxation (20 atoms, 18 k-points, 4 steps): 1.7 min on 16 vCPUs (AMD EPYC)"}, {"method": "PBE0", "program": "our DFT code", "values": {"formation energy": -3.28}, "minus_measured": {"formation energy": 0.153}, "volume_above_measured_percent": 0.7, "vCPU_hours": 1.5, "longest_run": "Our DFT code, PBE0 relaxation (20 atoms, 18 k-points, 6 steps): 4.3 min on 16 vCPUs (Intel Xeon)"}, {"method": "r²SCAN0", "program": "our DFT code", "values": {"formation energy": -3.488}, "minus_measured": {"formation energy": -0.055}, "volume_above_measured_percent": -3.7, "vCPU_hours": 0.55, "longest_run": "Our DFT code, r²SCAN0 relaxation (20 atoms, 18 k-points, 4 steps): 62 s on 16 vCPUs (AMD EPYC)"}, {"method": "r²SCANh", "program": "our DFT code", "values": {"formation energy": -3.438}, "minus_measured": {"formation energy": -0.005}, "volume_above_measured_percent": -2.6, "vCPU_hours": 0.64, "longest_run": "Our DFT code, r²SCANh relaxation (20 atoms, 18 k-points, 4 steps): 83 s on 16 vCPUs (Intel Xeon)"}], "the RPA": [{"method": "RPA", "program": "VASP 6.6.1", "structure_from": "r²SCAN", "uncertainty_of_the_calculation": {"formation energy": 0.03, "cohesive energy": 0.05}, "notes": ["The RPA's orbitals, r²SCAN's and not PBEsol's, were chosen here partly because they matched measured energies and volumes slightly better, in tests that may have included this crystal.", "In our tests on seven salts of Na, the RPA's formation energies on r²SCAN's orbitals were lower in VASP than in a second program, by 0.02 to 0.04 eV per atom."], "values": {"formation energy": -3.41, "cohesive energy": 4.46}, "minus_measured": {"formation energy": 0.02, "cohesive energy": -0.14}}], "quantum Monte Carlo and coupled clusters": [{"method": "diffusion Monte Carlo", "program": "QMCPACK 4.4.0; Quantum ESPRESSO 7.5", "structure_from": "r²SCAN", "uncertainty_of_the_calculation": {"cohesive energy": 0.08}, "values": {"cohesive energy": 4.7}, "minus_measured": {"cohesive energy": 0.1}}]}, "without_a_value": [{"methods": ["AM05 in VASP"], "why": "It ran, and gave no value of this that we count. Its report says: Elemental F couldn't be calculated in AM05, so there is no formation energy."}, {"methods": ["AFQMC on cohesion, on r²SCAN in our DFT code"], "why": "Our set-up doesn't run it: Its cell has over 96 electrons to be walked, which is too many for the memory that a run is given here, in the larger basis that a cohesive energy needs."}]}